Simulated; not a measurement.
{"formula": "ZrZn2", "space_group": "Fd-3m", "property": "cell", "units": {"volume": "Å³ per atom", "a": "Å"}, "notes": ["The measured volume is a single paper's, mostly at room temperature, and other papers' can differ from it by 1 or 2%.", "A calculated cell leaves out zero-point and thermal expansion, unless its method names them.", "The starting structure is a measured one from the Crystallography Open Database, with 6 atoms in the primitive cell.", "Each ground state has the lowest of a few collinear magnetic orders, which needn't be the real crystal's.", "A method without structure_from relaxed the crystal itself. Its time sums all of its runs on this crystal, with any search of magnetic orders. A method with structure_from starts from that ground state, whose runs its time leaves out, and so does one with relaxed_again_from, which then relaxes the crystal by its own method. Runs on elements and free atoms, which many crystals share, are mostly left out too. Machines differ, so like runs' times can differ severalfold. K-points are counted before symmetry."], "measured": [{"quantity": "volume", "value": 16.86, "conditions": "at an unlisted temperature", "source": "Schreurs et al., Materials Research Bulletin 24, 1141, 1989; COD 1540924"}, {"quantity": "a", "value": 7.397, "conditions": "at an unlisted temperature", "source": "Schreurs et al., Materials Research Bulletin 24, 1141, 1989; COD 1540924"}], "calculated": {"the local density approximation": [{"method": "LDA", "program": "our DFT code", "values": {"volume": 15.52, "a": 7.195}, "minus_measured": {"volume": -1.34, "a": -0.202}, "volume_above_measured_percent": -8.0, "magnetic_order": "ferromagnetic, undecided", "vCPU_hours": 0.19, "longest_run": "Our DFT code, LDA single point (24 atoms, 108 k-points, spin-polarised, light settings): 19 s on 16 vCPUs (Intel Xeon)"}], "GGAs": [{"method": "BLYP", "program": "our DFT code", "values": {"volume": 17.71, "a": 7.518}, "minus_measured": {"volume": 0.85, "a": 0.121}, "volume_above_measured_percent": 5.0, "magnetic_order": "ferromagnetic", "vCPU_hours": 0.23, "longest_run": "Our DFT code, BLYP single point (12 atoms, 512 k-points, spin-polarised): 13 s on 16 vCPUs (Intel Xeon)"}, {"method": "PBE", "program": "our DFT code", "values": {"volume": 16.87, "a": 7.398}, "minus_measured": {"volume": 0.01, "a": 0.001}, "volume_above_measured_percent": 0.0, "magnetic_order": "ferromagnetic", "vCPU_hours": 0.28, "longest_run": "Our DFT code, PBE single point (24 atoms, 108 k-points, spin-polarised, light settings): 26 s on 16 vCPUs (AMD EPYC)"}, {"method": "PBEsol", "program": "our DFT code", "values": {"volume": 16.1, "a": 7.284}, "minus_measured": {"volume": -0.76, "a": -0.113}, "volume_above_measured_percent": -4.5, "magnetic_order": "ferromagnetic", "vCPU_hours": 0.54, "longest_run": "Our DFT code, PBEsol relaxation (24 atoms, 256 k-points, spin-polarised, 4 steps): 62 s on 16 vCPUs (Intel Xeon)"}, {"method": "revPBE", "program": "our DFT code", "values": {"volume": 17.25, "a": 7.453}, "minus_measured": {"volume": 0.39, "a": 0.056}, "volume_above_measured_percent": 2.3, "magnetic_order": "ferromagnetic", "vCPU_hours": 0.26, "longest_run": "Our DFT code, revPBE relaxation (12 atoms, 196 k-points, spin-polarised, 4 steps): 17 s on 16 vCPUs (Intel Xeon)"}, {"method": "RPBE", "program": "our DFT code", "values": {"volume": 17.4, "a": 7.474}, "minus_measured": {"volume": 0.54, "a": 0.077}, "volume_above_measured_percent": 3.2, "magnetic_order": "ferromagnetic", "vCPU_hours": 0.23, "longest_run": "Our DFT code, RPBE single point (12 atoms, 500 k-points, spin-polarised): 16 s on 16 vCPUs (Intel Xeon)"}], "GGAs with dispersion forces": [{"method": "BEEF-vdW", "program": "VASP 6.6.1", "values": {"volume": 17.1, "a": 7.431}, "minus_measured": {"volume": 0.24, "a": 0.034}, "volume_above_measured_percent": 1.4, "magnetic_order": "ferromagnetic"}, {"method": "optB86b-vdW", "program": "VASP 6.6.1", "values": {"volume": 16.44, "a": 7.335}, "minus_measured": {"volume": -0.42, "a": -0.062}, "volume_above_measured_percent": -2.5, "magnetic_order": "ferromagnetic"}, {"method": "optB88-vdW", "program": "VASP 6.6.1", "values": {"volume": 16.74, "a": 7.378}, "minus_measured": {"volume": -0.12, "a": -0.019}, "volume_above_measured_percent": -0.8, "magnetic_order": "ferromagnetic"}, {"method": "PBE+D3", "program": "our DFT code", "values": {"volume": 16.15, "a": 7.291}, "minus_measured": {"volume": -0.71, "a": -0.106}, "volume_above_measured_percent": -4.2, "magnetic_order": "ferromagnetic", "vCPU_hours": 0.26, "longest_run": "Our DFT code, PBE+D3 relaxation (12 atoms, 196 k-points, spin-polarised, 4 steps): 18 s on 16 vCPUs (Intel Xeon)"}, {"method": "rev-vdW-DF2", "program": "VASP 6.6.1", "values": {"volume": 16.51, "a": 7.345}, "minus_measured": {"volume": -0.35, "a": -0.052}, "volume_above_measured_percent": -2.1, "magnetic_order": "ferromagnetic"}, {"method": "revPBE+D3", "program": "our DFT code", "values": {"volume": 15.85, "a": 7.246}, "minus_measured": {"volume": -1.01, "a": -0.151}, "volume_above_measured_percent": -6.0, "magnetic_order": "ferromagnetic", "vCPU_hours": 0.2, "longest_run": "Our DFT code, revPBE+D3 single point (12 atoms, 500 k-points, spin-polarised): 15 s on 4 vCPUs (AMD EPYC)"}, {"method": "rVV10", "program": "VASP 6.6.1", "values": {"volume": 17.09, "a": 7.43}, "minus_measured": {"volume": 0.23, "a": 0.033}, "volume_above_measured_percent": 1.3, "magnetic_order": "ferromagnetic"}, {"method": "vdW-DF-cx", "program": "VASP 6.6.1", "values": {"volume": 16.22, "a": 7.302}, "minus_measured": {"volume": -0.64, "a": -0.095}, "volume_above_measured_percent": -3.8, "magnetic_order": "ferromagnetic"}, {"method": "vdW-DF2", "program": "VASP 6.6.1", "values": {"volume": 18.15, "a": 7.58}, "minus_measured": {"volume": 1.29, "a": 0.183}, "volume_above_measured_percent": 7.6, "magnetic_order": "ferromagnetic"}, {"method": "vdW-DF3-opt2", "program": "VASP 6.6.1", "values": {"volume": 16.44, "a": 7.334}, "minus_measured": {"volume": -0.42, "a": -0.063}, "volume_above_measured_percent": -2.5, "magnetic_order": "ferromagnetic"}], "meta-GGAs": [{"method": "LAK", "program": "VASP 6.6.1", "values": {"volume": 17.42, "a": 7.477}, "minus_measured": {"volume": 0.56, "a": 0.08}, "volume_above_measured_percent": 3.3, "magnetic_order": "ferromagnetic"}, {"method": "MS2", "program": "VASP 6.6.1", "notes": ["In our tests on magnetic metals, MS2's runs in VASP on one structure settled in states up to 0.17 eV per atom apart."], "values": {"volume": 16.17, "a": 7.294}, "minus_measured": {"volume": -0.69, "a": -0.103}, "volume_above_measured_percent": -4.1, "magnetic_order": "ferromagnetic"}, {"method": "revTPSS", "program": "VASP 6.6.1", "values": {"volume": 16.14, "a": 7.289}, "minus_measured": {"volume": -0.72, "a": -0.108}, "volume_above_measured_percent": -4.3, "magnetic_order": "ferromagnetic"}, {"method": "r²SCAN", "program": "our DFT code", "values": {"volume": 16.57, "a": 7.354}, "minus_measured": {"volume": -0.29, "a": -0.043}, "volume_above_measured_percent": -1.8, "magnetic_order": "ferromagnetic", "vCPU_hours": 0.27, "longest_run": "Our DFT code, r²SCAN single point (24 atoms, 108 k-points, spin-polarised, light settings): 14 s on 16 vCPUs (Intel Xeon)"}, {"method": "r²SCAN", "program": "VASP 6.6.1", "values": {"volume": 16.59, "a": 7.357}, "minus_measured": {"volume": -0.27, "a": -0.04}, "volume_above_measured_percent": -1.6, "magnetic_order": "ferromagnetic"}, {"method": "r²SCAN+D3", "program": "our DFT code", "values": {"volume": 16.24, "a": 7.305}, "minus_measured": {"volume": -0.62, "a": -0.092}, "volume_above_measured_percent": -3.7, "magnetic_order": "ferromagnetic", "vCPU_hours": 0.26, "longest_run": "Our DFT code, r²SCAN+D3 single point (24 atoms, 108 k-points, spin-polarised, light settings): 14 s on 16 vCPUs (Intel Xeon)"}, {"method": "r²SCAN+D4", "program": "our DFT code", "values": {"volume": 16.44, "a": 7.335}, "minus_measured": {"volume": -0.42, "a": -0.062}, "volume_above_measured_percent": -2.5, "magnetic_order": "ferromagnetic", "vCPU_hours": 0.32, "longest_run": "Our DFT code, r²SCAN+D4 single point (12 atoms, 500 k-points, spin-polarised): 17 s on 16 vCPUs (Intel Xeon)"}, {"method": "r²SCAN+rVV10", "program": "our DFT code", "values": {"volume": 16.38, "a": 7.326}, "minus_measured": {"volume": -0.48, "a": -0.071}, "volume_above_measured_percent": -2.9, "magnetic_order": "ferromagnetic", "vCPU_hours": 0.43, "longest_run": "Our DFT code, r²SCAN+rVV10 relaxation (12 atoms, 196 k-points, spin-polarised, 5 steps): 20 s on 16 vCPUs (Intel Xeon)"}, {"method": "SCAN", "program": "VASP 6.6.1", "values": {"volume": 16.27, "a": 7.309}, "minus_measured": {"volume": -0.59, "a": -0.088}, "volume_above_measured_percent": -3.5, "magnetic_order": "ferromagnetic"}], "hybrid functionals": [{"method": "B3LYP", "program": "our DFT code", "values": {"volume": 17.43, "a": 7.478}, "minus_measured": {"volume": 0.57, "a": 0.081}, "volume_above_measured_percent": 3.3, "magnetic_order": "ferromagnetic", "vCPU_hours": 9.2, "longest_run": "Our DFT code, B3LYP relaxation (12 atoms, 64 k-points, spin-polarised, 10 steps): 25 min on 16 vCPUs (Intel Xeon)"}, {"method": "HSE06", "program": "our DFT code", "values": {"volume": 16.93, "a": 7.407}, "minus_measured": {"volume": 0.07, "a": 0.01}, "volume_above_measured_percent": 0.4, "magnetic_order": "ferromagnetic", "vCPU_hours": 1.7, "longest_run": "Our DFT code, HSE06 single point (12 atoms, 64 k-points, spin-polarised): 3.7 min on 16 vCPUs (Intel Xeon)"}, {"method": "HSE06+D3", "program": "our DFT code", "values": {"volume": 15.96, "a": 7.263}, "minus_measured": {"volume": -0.9, "a": -0.134}, "volume_above_measured_percent": -5.4, "magnetic_order": "ferromagnetic", "vCPU_hours": 2.0, "longest_run": "Our DFT code, HSE06+D3 single point (12 atoms, 64 k-points, spin-polarised): 3.0 min on 16 vCPUs (Intel Xeon)"}, {"method": "HSEsol", "program": "our DFT code", "values": {"volume": 16.36, "a": 7.322}, "minus_measured": {"volume": -0.5, "a": -0.075}, "volume_above_measured_percent": -3.0, "magnetic_order": "ferromagnetic", "vCPU_hours": 1.3, "longest_run": "Our DFT code, HSEsol single point (12 atoms, 64 k-points, spin-polarised): 2.1 min on 16 vCPUs (AMD EPYC)"}, {"method": "PBE0", "program": "our DFT code", "values": {"volume": 16.84, "a": 7.394}, "minus_measured": {"volume": -0.02, "a": -0.003}, "volume_above_measured_percent": -0.1, "magnetic_order": "ferromagnetic", "vCPU_hours": 2.5, "longest_run": "Our DFT code, PBE0 single point (12 atoms, 64 k-points, spin-polarised): 5.4 min on 16 vCPUs (AMD EPYC)"}, {"method": "r²SCAN0", "program": "our DFT code", "values": {"volume": 16.7, "a": 7.373}, "minus_measured": {"volume": -0.16, "a": -0.024}, "volume_above_measured_percent": -1.0, "magnetic_order": "ferromagnetic", "vCPU_hours": 2.6, "longest_run": "Our DFT code, r²SCAN0 single point (12 atoms, 64 k-points, spin-polarised): 6.5 min on 16 vCPUs (Intel Xeon)"}, {"method": "r²SCANh", "program": "our DFT code", "values": {"volume": 16.61, "a": 7.36}, "minus_measured": {"volume": -0.25, "a": -0.037}, "volume_above_measured_percent": -1.5, "magnetic_order": "ferromagnetic", "vCPU_hours": 1.1, "longest_run": "Our DFT code, r²SCANh single point (12 atoms, 64 k-points, spin-polarised): 2.0 min on 16 vCPUs (AMD EPYC)"}]}, "without_a_value": [{"methods": ["AM05 in VASP", "OFR2 in VASP"], "why": "It gave no result. The electrons did not reach self-consistency."}]}